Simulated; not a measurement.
{"formula": "Li2In2SiS6", "space_group": "Cc", "property": "cell", "units": {"volume": "Å³ per atom", "a": "Å", "b": "Å", "c": "Å", "β": "degrees"}, "notes": ["The measured volume is a single paper's, mostly at room temperature, and other papers' can differ from it by 1 or 2%.", "A calculated cell leaves out zero-point and thermal expansion, unless its method names them.", "The starting structure is a measured one from the Crystallography Open Database, with 22 atoms in the primitive cell.", "The measured cell has been carried to the calculated one's setting, which needn't be its paper's.", "A method without structure_from relaxed the crystal itself. Its time sums all of its runs on this crystal, with any search of magnetic orders. A method with structure_from starts from that ground state, whose runs its time leaves out, and so does one with relaxed_again_from, which then relaxes the crystal by its own method. Runs on elements and free atoms, which many crystals share, are mostly left out too. Machines differ, so like runs' times can differ severalfold. K-points are counted before symmetry."], "measured": [{"quantity": "volume", "value": 21.86, "conditions": "at an unlisted temperature", "source": "Yin et al., Inorganic Chemistry, 2012; COD 4329223"}, {"quantity": "a", "value": 12.074, "conditions": "at an unlisted temperature", "source": "Yin et al., Inorganic Chemistry, 2012; COD 4329223"}, {"quantity": "b", "value": 7.022, "conditions": "at an unlisted temperature", "source": "Yin et al., Inorganic Chemistry, 2012; COD 4329223"}, {"quantity": "c", "value": 12.08, "conditions": "at an unlisted temperature", "source": "Yin et al., Inorganic Chemistry, 2012; COD 4329223"}, {"quantity": "β", "value": 110.06, "conditions": "at an unlisted temperature", "source": "Yin et al., Inorganic Chemistry, 2012; COD 4329223"}], "calculated": {"the local density approximation": [{"method": "LDA", "program": "our DFT code", "values": {"volume": 20.68, "a": 11.901, "b": 6.865, "c": 11.894, "β": 110.55}, "minus_measured": {"volume": -1.18, "a": -0.173, "b": -0.157, "c": -0.186, "β": 0.49}, "volume_above_measured_percent": -5.4, "vCPU_hours": 0.36, "longest_run": "Our DFT code, LDA single point (22 atoms, 24 k-points, spin-polarised): 36 s on 4 vCPUs (Intel Xeon)"}], "GGAs": [{"method": "AM05", "program": "VASP 6.6.1", "values": {"volume": 22.31, "a": 12.133, "b": 7.107, "c": 12.112, "β": 109.96}, "minus_measured": {"volume": 0.45, "a": 0.059, "b": 0.085, "c": 0.032, "β": -0.1}, "volume_above_measured_percent": 2.0}, {"method": "BLYP", "program": "our DFT code", "values": {"volume": 24.52, "a": 12.538, "b": 7.302, "c": 12.535, "β": 109.96}, "minus_measured": {"volume": 2.66, "a": 0.464, "b": 0.28, "c": 0.455, "β": -0.1}, "volume_above_measured_percent": 12.1, "vCPU_hours": 0.34, "longest_run": "Our DFT code, BLYP single point (22 atoms, 24 k-points, spin-polarised): 52 s on 4 vCPUs (Intel Xeon)"}, {"method": "PBE", "program": "VASP 6.6.1", "values": {"volume": 22.93, "a": 12.273, "b": 7.143, "c": 12.253, "β": 110.06}, "minus_measured": {"volume": 1.07, "a": 0.199, "b": 0.121, "c": 0.173, "β": 0.0}, "volume_above_measured_percent": 4.9}, {"method": "PBE", "program": "our DFT code", "values": {"volume": 22.95, "a": 12.27, "b": 7.149, "c": 12.257, "β": 110.05}, "minus_measured": {"volume": 1.09, "a": 0.196, "b": 0.127, "c": 0.177, "β": -0.01}, "volume_above_measured_percent": 5.0, "vCPU_hours": 0.36, "longest_run": "Our DFT code, PBE single point (22 atoms, 81 k-points): 52 s on 4 vCPUs (Intel Xeon)"}, {"method": "PBEsol", "program": "our DFT code", "values": {"volume": 21.64, "a": 12.046, "b": 7.002, "c": 12.034, "β": 110.29}, "minus_measured": {"volume": -0.22, "a": -0.028, "b": -0.02, "c": -0.046, "β": 0.23}, "volume_above_measured_percent": -1.0, "vCPU_hours": 0.3, "longest_run": "Our DFT code, PBEsol single point (22 atoms, 24 k-points, spin-polarised): 37 s on 4 vCPUs (Intel Xeon)"}, {"method": "PBEsol", "program": "VASP 6.6.1", "values": {"volume": 21.62, "a": 12.05, "b": 6.999, "c": 12.026, "β": 110.33}, "minus_measured": {"volume": -0.24, "a": -0.024, "b": -0.023, "c": -0.054, "β": 0.27}, "volume_above_measured_percent": -1.1}, {"method": "revPBE", "program": "our DFT code", "values": {"volume": 24.06, "a": 12.42, "b": 7.296, "c": 12.411, "β": 109.7}, "minus_measured": {"volume": 2.2, "a": 0.346, "b": 0.274, "c": 0.331, "β": -0.36}, "volume_above_measured_percent": 10.0, "vCPU_hours": 0.33, "longest_run": "Our DFT code, revPBE single point (22 atoms, 24 k-points, spin-polarised): 38 s on 4 vCPUs (Intel Xeon)"}, {"method": "RPBE", "program": "our DFT code", "values": {"volume": 24.33, "a": 12.466, "b": 7.32, "c": 12.46, "β": 109.67}, "minus_measured": {"volume": 2.47, "a": 0.392, "b": 0.298, "c": 0.38, "β": -0.39}, "volume_above_measured_percent": 11.3, "vCPU_hours": 0.37, "longest_run": "Our DFT code, RPBE single point (22 atoms, 75 k-points): 59 s on 4 vCPUs (Intel Xeon)"}], "GGAs with dispersion forces": [{"method": "BEEF-vdW", "program": "VASP 6.6.1", "values": {"volume": 23.0, "a": 12.305, "b": 7.127, "c": 12.288, "β": 110.09}, "minus_measured": {"volume": 1.14, "a": 0.231, "b": 0.105, "c": 0.208, "β": 0.03}, "volume_above_measured_percent": 5.2}, {"method": "optB86b-vdW", "program": "VASP 6.6.1", "values": {"volume": 21.85, "a": 12.109, "b": 6.999, "c": 12.099, "β": 110.32}, "minus_measured": {"volume": -0.01, "a": 0.035, "b": -0.023, "c": 0.019, "β": 0.26}, "volume_above_measured_percent": -0.1}, {"method": "optB88-vdW", "program": "VASP 6.6.1", "values": {"volume": 22.17, "a": 12.174, "b": 7.019, "c": 12.175, "β": 110.35}, "minus_measured": {"volume": 0.31, "a": 0.1, "b": -0.003, "c": 0.095, "β": 0.29}, "volume_above_measured_percent": 1.4}, {"method": "PBE+D3", "program": "our DFT code", "values": {"volume": 21.29, "a": 12.033, "b": 6.908, "c": 12.036, "β": 110.55}, "minus_measured": {"volume": -0.57, "a": -0.041, "b": -0.114, "c": -0.044, "β": 0.49}, "volume_above_measured_percent": -2.6, "vCPU_hours": 0.35, "longest_run": "Our DFT code, PBE+D3 single point (22 atoms, 24 k-points, spin-polarised): 52 s on 4 vCPUs (Intel Xeon)"}, {"method": "rev-vdW-DF2", "program": "VASP 6.6.1", "values": {"volume": 21.94, "a": 12.126, "b": 7.005, "c": 12.117, "β": 110.33}, "minus_measured": {"volume": 0.08, "a": 0.052, "b": -0.017, "c": 0.037, "β": 0.27}, "volume_above_measured_percent": 0.3}, {"method": "revPBE+D3", "program": "our DFT code", "values": {"volume": 20.64, "a": 11.933, "b": 6.805, "c": 11.957, "β": 110.75}, "minus_measured": {"volume": -1.22, "a": -0.141, "b": -0.217, "c": -0.123, "β": 0.69}, "volume_above_measured_percent": -5.6, "vCPU_hours": 0.41, "longest_run": "Our DFT code, revPBE+D3 single point (22 atoms, 24 k-points, spin-polarised): 53 s on 4 vCPUs (Intel Xeon)"}, {"method": "rVV10", "program": "VASP 6.6.1", "values": {"volume": 22.32, "a": 12.218, "b": 7.019, "c": 12.225, "β": 110.52}, "minus_measured": {"volume": 0.46, "a": 0.144, "b": -0.003, "c": 0.145, "β": 0.46}, "volume_above_measured_percent": 2.1}, {"method": "vdW-DF-cx", "program": "VASP 6.6.1", "values": {"volume": 21.69, "a": 12.065, "b": 6.994, "c": 12.054, "β": 110.23}, "minus_measured": {"volume": -0.17, "a": -0.009, "b": -0.028, "c": -0.026, "β": 0.17}, "volume_above_measured_percent": -0.8}, {"method": "vdW-DF2", "program": "VASP 6.6.1", "values": {"volume": 23.87, "a": 12.493, "b": 7.177, "c": 12.499, "β": 110.43}, "minus_measured": {"volume": 2.01, "a": 0.419, "b": 0.155, "c": 0.419, "β": 0.37}, "volume_above_measured_percent": 9.2}, {"method": "vdW-DF3-opt2", "program": "VASP 6.6.1", "values": {"volume": 21.7, "a": 12.091, "b": 6.974, "c": 12.083, "β": 110.4}, "minus_measured": {"volume": -0.16, "a": 0.017, "b": -0.048, "c": 0.003, "β": 0.34}, "volume_above_measured_percent": -0.7}], "meta-GGAs": [{"method": "LAK", "program": "VASP 6.6.1", "values": {"volume": 22.91, "a": 12.3, "b": 7.105, "c": 12.295, "β": 110.28}, "minus_measured": {"volume": 1.05, "a": 0.226, "b": 0.083, "c": 0.215, "β": 0.22}, "volume_above_measured_percent": 4.8}, {"method": "MS2", "program": "VASP 6.6.1", "values": {"volume": 22.14, "a": 12.142, "b": 7.051, "c": 12.101, "β": 109.94}, "minus_measured": {"volume": 0.28, "a": 0.068, "b": 0.029, "c": 0.021, "β": -0.12}, "volume_above_measured_percent": 1.2}, {"method": "r²SCAN", "program": "our DFT code", "values": {"volume": 22.34, "a": 12.17, "b": 7.077, "c": 12.15, "β": 110.04}, "minus_measured": {"volume": 0.48, "a": 0.096, "b": 0.055, "c": 0.07, "β": -0.02}, "volume_above_measured_percent": 2.2, "vCPU_hours": 0.41, "longest_run": "Our DFT code, r²SCAN single point with band energies (22 atoms, 24 k-points, bands at 54 k-points): 19 s on 16 vCPUs (AMD EPYC)"}, {"method": "r²SCAN", "program": "VASP 6.6.1", "values": {"volume": 22.35, "a": 12.174, "b": 7.076, "c": 12.151, "β": 110.07}, "minus_measured": {"volume": 0.49, "a": 0.1, "b": 0.054, "c": 0.071, "β": 0.01}, "volume_above_measured_percent": 2.2}, {"method": "r²SCAN", "program": "ABINIT 10.8.3", "values": {"volume": 22.36, "a": 12.182, "b": 7.074, "c": 12.157, "β": 110.07}, "minus_measured": {"volume": 0.5, "a": 0.108, "b": 0.052, "c": 0.077, "β": 0.01}, "volume_above_measured_percent": 2.3}, {"method": "r²SCAN+D3", "program": "our DFT code", "values": {"volume": 21.67, "a": 12.08, "b": 6.977, "c": 12.06, "β": 110.28}, "minus_measured": {"volume": -0.19, "a": 0.006, "b": -0.045, "c": -0.02, "β": 0.22}, "volume_above_measured_percent": -0.9, "vCPU_hours": 0.5, "longest_run": "Our DFT code, r²SCAN+D3 single point with band energies (22 atoms, 24 k-points, bands at 5 k-points): 34 s on 4 vCPUs (Intel Xeon)"}, {"method": "r²SCAN+D4", "program": "our DFT code", "values": {"volume": 21.89, "a": 12.111, "b": 7.008, "c": 12.091, "β": 110.21}, "minus_measured": {"volume": 0.03, "a": 0.037, "b": -0.014, "c": 0.011, "β": 0.15}, "volume_above_measured_percent": 0.1, "vCPU_hours": 0.46, "longest_run": "Our DFT code, r²SCAN+D4 single point with band energies (22 atoms, 24 k-points, bands at 5 k-points): 33 s on 4 vCPUs (Intel Xeon)"}, {"method": "r²SCAN+rVV10", "program": "our DFT code", "values": {"volume": 21.79, "a": 12.096, "b": 6.995, "c": 12.076, "β": 110.23}, "minus_measured": {"volume": -0.07, "a": 0.022, "b": -0.027, "c": -0.004, "β": 0.17}, "volume_above_measured_percent": -0.3, "vCPU_hours": 0.24, "H100_GPU_hours": 0.0018, "longest_run": "Our DFT code, r²SCAN+rVV10 relaxation (22 atoms, 24 k-points, 6 steps): 16 s on 16 vCPUs (Intel Xeon)"}, {"method": "SCAN", "program": "VASP 6.6.1", "values": {"volume": 22.19, "a": 12.153, "b": 7.053, "c": 12.129, "β": 110.11}, "minus_measured": {"volume": 0.33, "a": 0.079, "b": 0.031, "c": 0.049, "β": 0.05}, "volume_above_measured_percent": 1.5}], "hybrid functionals": [{"method": "B3LYP", "program": "our DFT code", "values": {"volume": 23.67, "a": 12.394, "b": 7.22, "c": 12.382, "β": 109.94}, "minus_measured": {"volume": 1.81, "a": 0.32, "b": 0.198, "c": 0.302, "β": -0.12}, "volume_above_measured_percent": 8.3, "vCPU_hours": 1.1, "longest_run": "Our DFT code, B3LYP relaxation (22 atoms, 15 k-points, 8 steps): 79 s on 16 vCPUs (AMD EPYC)"}, {"method": "HSE06", "program": "our DFT code", "values": {"volume": 22.47, "a": 12.184, "b": 7.102, "c": 12.161, "β": 109.99}, "minus_measured": {"volume": 0.61, "a": 0.11, "b": 0.08, "c": 0.081, "β": -0.07}, "volume_above_measured_percent": 2.8, "vCPU_hours": 1.0, "longest_run": "Our DFT code, HSE06 relaxation (22 atoms, 15 k-points, 6 steps): 70 s on 16 vCPUs (AMD EPYC)"}, {"method": "HSE06", "program": "VASP 6.6.1", "values": {"volume": 22.48, "a": 12.188, "b": 7.101, "c": 12.159, "β": 109.95}, "minus_measured": {"volume": 0.62, "a": 0.114, "b": 0.079, "c": 0.079, "β": -0.11}, "volume_above_measured_percent": 2.8}, {"method": "HSE06+D3", "program": "our DFT code", "values": {"volume": 20.74, "a": 11.938, "b": 6.843, "c": 11.932, "β": 110.55}, "minus_measured": {"volume": -1.12, "a": -0.136, "b": -0.179, "c": -0.148, "β": 0.49}, "volume_above_measured_percent": -5.1, "vCPU_hours": 0.84, "H100_GPU_hours": 0.0008, "longest_run": "Our DFT code, HSE06+D3 relaxation (22 atoms, 15 k-points, 7 steps): 48 s on 16 vCPUs (AMD EPYC)"}, {"method": "HSEsol", "program": "our DFT code", "values": {"volume": 21.61, "a": 12.033, "b": 7.006, "c": 12.017, "β": 110.17}, "minus_measured": {"volume": -0.25, "a": -0.041, "b": -0.016, "c": -0.063, "β": 0.11}, "volume_above_measured_percent": -1.2, "vCPU_hours": 5.3, "longest_run": "Our DFT code, HSEsol relaxation (22 atoms, 15 k-points, 5 steps): 15 min on 16 vCPUs (AMD EPYC)"}, {"method": "PBE0", "program": "our DFT code", "values": {"volume": 22.41, "a": 12.172, "b": 7.095, "c": 12.148, "β": 110}, "minus_measured": {"volume": 0.55, "a": 0.098, "b": 0.073, "c": 0.068, "β": -0.06}, "volume_above_measured_percent": 2.5, "vCPU_hours": 0.83, "longest_run": "Our DFT code, PBE0 relaxation (22 atoms, 15 k-points, 6 steps): 50 s on 16 vCPUs (AMD EPYC)"}, {"method": "r²SCAN0", "program": "our DFT code", "values": {"volume": 22.14, "a": 12.127, "b": 7.061, "c": 12.107, "β": 110.02}, "minus_measured": {"volume": 0.28, "a": 0.053, "b": 0.039, "c": 0.027, "β": -0.04}, "volume_above_measured_percent": 1.3, "vCPU_hours": 0.94, "longest_run": "Our DFT code, r²SCAN0 relaxation (22 atoms, 15 k-points, 5 steps): 74 s on 16 vCPUs (AMD EPYC)"}, {"method": "r²SCANh", "program": "our DFT code", "values": {"volume": 22.26, "a": 12.155, "b": 7.069, "c": 12.132, "β": 110.04}, "minus_measured": {"volume": 0.4, "a": 0.081, "b": 0.047, "c": 0.052, "β": -0.02}, "volume_above_measured_percent": 1.8, "vCPU_hours": 0.75, "longest_run": "Our DFT code, r²SCANh relaxation (22 atoms, 15 k-points, 5 steps): 36 s on 16 vCPUs (AMD EPYC)"}]}, "without_a_value": [{"methods": ["revTPSS in VASP"], "why": "Our set-up doesn't run it."}, {"methods": ["r²SCAN-L in VASP"], "why": "Our set-up doesn't run it."}, {"methods": ["OFR2 in VASP"], "why": "Our set-up doesn't run it."}]}